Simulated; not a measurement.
{"formula": "CsBr", "space_group": "Pm-3m", "property": "formation and cohesive energy", "units": {"formation energy": "eV per atom", "cohesive energy": "eV per atom"}, "notes": ["A measured enthalpy of formation is usually for about 298 K, and from the elements in their standard states. It includes zero-point motion and the heat that the compound and its elements take up from 0 K, which a calculated formation energy leaves out.", "The starting structure is a measured one from the Crystallography Open Database, with 2 atoms in the primitive cell.", "A method without structure_from relaxed the crystal itself. Its time sums all of its runs on this crystal, with any search of magnetic orders. A method with structure_from starts from that ground state, whose runs its time leaves out, and so does one with relaxed_again_from, which then relaxes the crystal by its own method. Runs on elements and free atoms, which many crystals share, are mostly left out too. Machines differ, so like runs' times can differ severalfold. K-points are counted before symmetry."], "measured": [{"quantity": "enthalpy of formation", "value": -2.103, "conditions": "at 298 K, taken here to be of the form with space group Pm-3m", "source": "assessed by Wagman et al., NBS Technical Note 270-8, 1981", "remark": "Measured enthalpies take bromine as liquid, and the calculation as solid."}, {"quantity": "cohesive energy", "value": 3.08, "conditions": "as an enthalpy, which we made from the first enthalpy of formation above and the elements' measured enthalpies of atomisation at 298 K", "source": "for the elements, Cox et al., CODATA Key Values for Thermodynamics, 1989", "remark": "Vibrations, and the free atoms' spin–orbit coupling, usually put such a value below the cohesive energy that is calculated without them, most of all with light or with heavy elements."}], "calculated": {"the local density approximation": [{"method": "LDA", "program": "our DFT code", "notes": ["Its PAW files were made for PBE, and in tests two programs' LDA formation energies typically differed by 0.01 eV per atom, and by 0.02 in oxides."], "values": {"formation energy": -1.837}, "minus_measured": {"formation energy": 0.266}, "vCPU_hours": 0.023, "longest_run": "Our DFT code, LDA relaxation (2 atoms, 108 k-points, 6 steps): 2 s on 4 vCPUs (Intel Xeon)"}], "GGAs": [{"method": "AM05", "program": "VASP 6.6.1", "values": {"formation energy": -1.731}, "minus_measured": {"formation energy": 0.372}}, {"method": "BLYP", "program": "our DFT code", "values": {"formation energy": -1.814}, "minus_measured": {"formation energy": 0.289}, "vCPU_hours": 0.026, "longest_run": "Our DFT code, BLYP relaxation (2 atoms, 108 k-points, 8 steps): 4 s on 4 vCPUs (Intel Xeon)"}, {"method": "PBE", "program": "VASP 6.6.1", "values": {"formation energy": -1.77}, "minus_measured": {"formation energy": 0.333}}, {"method": "PBE", "program": "our DFT code", "values": {"formation energy": -1.768}, "minus_measured": {"formation energy": 0.335}, "vCPU_hours": 0.023, "longest_run": "Our DFT code, PBE relaxation (2 atoms, 108 k-points, 5 steps): 2 s on 4 vCPUs (Intel Xeon)"}, {"method": "PBEsol", "program": "our DFT code", "values": {"formation energy": -1.782}, "minus_measured": {"formation energy": 0.321}, "vCPU_hours": 0.023, "longest_run": "Our DFT code, PBEsol relaxation (2 atoms, 108 k-points, 5 steps): 2 s on 4 vCPUs (Intel Xeon)"}, {"method": "PBEsol", "program": "VASP 6.6.1", "values": {"formation energy": -1.784}, "minus_measured": {"formation energy": 0.319}}, {"method": "revPBE", "program": "our DFT code", "values": {"formation energy": -1.731}, "minus_measured": {"formation energy": 0.372}, "vCPU_hours": 0.024, "longest_run": "Our DFT code, revPBE relaxation (2 atoms, 108 k-points, 8 steps): 3 s on 4 vCPUs (Intel Xeon)"}, {"method": "RPBE", "program": "our DFT code", "values": {"formation energy": -1.729}, "minus_measured": {"formation energy": 0.374}, "vCPU_hours": 0.024, "longest_run": "Our DFT code, RPBE relaxation (2 atoms, 108 k-points, 7 steps): 3 s on 4 vCPUs (Intel Xeon)"}], "GGAs with dispersion forces": [{"method": "BEEF-vdW", "program": "VASP 6.6.1", "values": {"formation energy": -1.861}, "minus_measured": {"formation energy": 0.242}}, {"method": "optB86b-vdW", "program": "VASP 6.6.1", "values": {"formation energy": -1.891}, "minus_measured": {"formation energy": 0.212}}, {"method": "optB88-vdW", "program": "VASP 6.6.1", "values": {"formation energy": -1.929}, "minus_measured": {"formation energy": 0.174}}, {"method": "PBE+D3", "program": "our DFT code", "values": {"formation energy": -1.833}, "minus_measured": {"formation energy": 0.27}, "vCPU_hours": 0.024, "longest_run": "Our DFT code, PBE+D3 relaxation (2 atoms, 108 k-points, 4 steps): 2 s on 4 vCPUs (AMD EPYC)"}, {"method": "rev-vdW-DF2", "program": "VASP 6.6.1", "values": {"formation energy": -1.862}, "minus_measured": {"formation energy": 0.241}}, {"method": "revPBE+D3", "program": "our DFT code", "values": {"formation energy": -1.833}, "minus_measured": {"formation energy": 0.27}, "vCPU_hours": 0.023, "longest_run": "Our DFT code, revPBE+D3 relaxation (2 atoms, 108 k-points, 5 steps): 2 s on 4 vCPUs (Intel Xeon)"}, {"method": "rVV10", "program": "VASP 6.6.1", "values": {"formation energy": -1.864}, "minus_measured": {"formation energy": 0.239}}, {"method": "vdW-DF-cx", "program": "VASP 6.6.1", "values": {"formation energy": -1.873}, "minus_measured": {"formation energy": 0.23}}, {"method": "vdW-DF2", "program": "VASP 6.6.1", "values": {"formation energy": -1.927}, "minus_measured": {"formation energy": 0.176}}, {"method": "vdW-DF3-opt2", "program": "VASP 6.6.1", "values": {"formation energy": -1.865}, "minus_measured": {"formation energy": 0.238}}], "meta-GGAs": [{"method": "LAK", "program": "VASP 6.6.1", "values": {"formation energy": -2.034}, "minus_measured": {"formation energy": 0.069}}, {"method": "MS2", "program": "VASP 6.6.1", "values": {"formation energy": -1.882}, "minus_measured": {"formation energy": 0.221}}, {"method": "revTPSS", "program": "VASP 6.6.1", "notes": ["In our tests this functional took one or more elements, which it isn't run on, to energies that seem too low by over 0.1 eV per atom. A compound could do the same."], "values": {"formation energy": -1.859}, "minus_measured": {"formation energy": 0.244}}, {"method": "r²SCAN", "program": "our DFT code", "values": {"formation energy": -2.027, "cohesive energy": 3.03}, "minus_measured": {"formation energy": 0.076, "cohesive energy": -0.05}, "vCPU_hours": 0.027, "longest_run": "Our DFT code, r²SCAN relaxation (2 atoms, 108 k-points, 4 steps): 3 s on 4 vCPUs (Intel Xeon)"}, {"method": "r²SCAN", "program": "VASP 6.6.1", "values": {"formation energy": -2.028, "cohesive energy": 3.03}, "minus_measured": {"formation energy": 0.075, "cohesive energy": -0.05}}, {"method": "r²SCAN", "program": "ABINIT 10.8.3", "values": {"formation energy": -2.021}, "minus_measured": {"formation energy": 0.082}}, {"method": "r²SCAN+D3", "program": "our DFT code", "values": {"formation energy": -2.056}, "minus_measured": {"formation energy": 0.047}, "vCPU_hours": 0.028, "longest_run": "Our DFT code, r²SCAN+D3 relaxation (2 atoms, 108 k-points, 5 steps): 3 s on 4 vCPUs (Intel Xeon)"}, {"method": "r²SCAN+D4", "program": "our DFT code", "values": {"formation energy": -2.028}, "minus_measured": {"formation energy": 0.075}, "vCPU_hours": 0.024, "longest_run": "Our DFT code, r²SCAN+D4 single point (2 atoms, 108 k-points, spin-polarised): 2 s on 4 vCPUs (Intel Xeon)"}, {"method": "r²SCAN+rVV10", "program": "our DFT code", "values": {"formation energy": -2.06, "cohesive energy": 3.19}, "minus_measured": {"formation energy": 0.043, "cohesive energy": 0.11}, "vCPU_hours": 0.04, "longest_run": "Our DFT code, r²SCAN+rVV10 relaxation (2 atoms, 500 k-points, 4 steps): 8 s on 4 vCPUs (Intel Xeon 6975P-C)"}, {"method": "r²SCAN-L", "program": "VASP 6.6.1", "notes": ["In our tests this functional took one or more elements, which it isn't run on, to energies that seem too low by over 0.1 eV per atom. A compound could do the same."], "values": {"formation energy": -1.956}, "minus_measured": {"formation energy": 0.147}}, {"method": "SCAN", "program": "VASP 6.6.1", "values": {"formation energy": -2.013}, "minus_measured": {"formation energy": 0.09}}], "hybrid functionals": [{"method": "B3LYP", "program": "our DFT code", "values": {"formation energy": -1.955}, "minus_measured": {"formation energy": 0.148}, "vCPU_hours": 0.22, "longest_run": "Our DFT code, B3LYP relaxation (2 atoms, 54 k-points, 5 steps): 39 s on 16 vCPUs (Intel Xeon)"}, {"method": "HSE06", "program": "our DFT code", "values": {"formation energy": -1.899}, "minus_measured": {"formation energy": 0.204}, "vCPU_hours": 0.084, "longest_run": "Our DFT code, HSE06 relaxation (2 atoms, 54 k-points, 4 steps): 9 s on 16 vCPUs (Intel Xeon)"}, {"method": "HSE06", "program": "VASP 6.6.1", "values": {"formation energy": -1.903}, "minus_measured": {"formation energy": 0.2}}, {"method": "HSE06+D3", "program": "our DFT code", "values": {"formation energy": -2.03}, "minus_measured": {"formation energy": 0.073}, "vCPU_hours": 0.14, "longest_run": "Our DFT code, HSE06 single point with band energies (2 atoms, 5×5×5 k-mesh, bands at 2 k-points): 14 s on 16 vCPUs (Intel Xeon)"}, {"method": "HSEsol", "program": "our DFT code", "values": {"formation energy": -1.927}, "minus_measured": {"formation energy": 0.176}, "vCPU_hours": 0.088, "longest_run": "Our DFT code, HSEsol relaxation (2 atoms, 54 k-points, 5 steps): 10 s on 16 vCPUs (Intel Xeon)"}, {"method": "PBE0", "program": "our DFT code", "values": {"formation energy": -1.921}, "minus_measured": {"formation energy": 0.182}, "vCPU_hours": 0.086, "longest_run": "Our DFT code, PBE0 relaxation (2 atoms, 54 k-points, 4 steps): 8 s on 16 vCPUs (Intel Xeon)"}, {"method": "r²SCAN0", "program": "our DFT code", "values": {"formation energy": -2.086}, "minus_measured": {"formation energy": 0.017}, "vCPU_hours": 0.51, "longest_run": "Our DFT code, r²SCAN0 relaxation (2 atoms, 54 k-points, 4 steps): 58 s on 16 vCPUs (Intel Xeon)"}, {"method": "r²SCANh", "program": "our DFT code", "values": {"formation energy": -2.054}, "minus_measured": {"formation energy": 0.049}, "vCPU_hours": 0.083, "longest_run": "Our DFT code, r²SCANh relaxation (2 atoms, 54 k-points, 4 steps): 8 s on 16 vCPUs (Intel Xeon)"}]}, "without_a_value": [{"methods": ["OFR2 in VASP"], "why": "Our set-up doesn't run it."}]}